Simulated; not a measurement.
{"formula": "ZnGeN2", "space_group": "Pna2_1", "property": "cell", "units": {"volume": "Å³ per atom", "a": "Å", "b": "Å", "c": "Å"}, "notes": ["The measured volume is a single paper's, mostly at room temperature, and other papers' can differ from it by 1 or 2%.", "A calculated cell leaves out zero-point and thermal expansion, unless its method names them.", "The starting structure is a measured one from the Crystallography Open Database, with 16 atoms in the primitive cell.", "A method without structure_from relaxed the crystal itself. Its time sums all of its runs on this crystal, with any search of magnetic orders. A method with structure_from starts from that ground state, whose runs its time leaves out, and so does one with relaxed_again_from, which then relaxes the crystal by its own method. Runs on elements and free atoms, which many crystals share, are mostly left out too. Machines differ, so like runs' times can differ severalfold. K-points are counted before symmetry."], "measured": [{"quantity": "volume", "value": 11.4, "conditions": "at an unlisted temperature", "source": "Wintenberger et al., Materials Research Bulletin 8, 1049, 1973; COD 1528213"}, {"quantity": "a", "value": 5.454, "conditions": "at an unlisted temperature", "source": "Wintenberger et al., Materials Research Bulletin 8, 1049, 1973; COD 1528213"}, {"quantity": "b", "value": 6.441, "conditions": "at an unlisted temperature", "source": "Wintenberger et al., Materials Research Bulletin 8, 1049, 1973; COD 1528213"}, {"quantity": "c", "value": 5.194, "conditions": "at an unlisted temperature", "source": "Wintenberger et al., Materials Research Bulletin 8, 1049, 1973; COD 1528213"}], "calculated": {"the local density approximation": [{"method": "LDA", "program": "our DFT code", "values": {"volume": 10.99, "a": 5.395, "b": 6.34, "c": 5.139}, "minus_measured": {"volume": -0.41, "a": -0.059, "b": -0.101, "c": -0.055}, "volume_above_measured_percent": -3.7, "vCPU_hours": 0.06, "longest_run": "Our DFT code, LDA single point with band energies (16 atoms, 54 k-points, bands at 93 k-points): 16 s on 4 vCPUs (AMD EPYC)"}], "GGAs": [{"method": "AM05", "program": "VASP 6.6.1", "values": {"volume": 11.3, "a": 5.443, "b": 6.408, "c": 5.183}, "minus_measured": {"volume": -0.1, "a": -0.011, "b": -0.033, "c": -0.011}, "volume_above_measured_percent": -0.9}, {"method": "BLYP", "program": "our DFT code", "values": {"volume": 12.15, "a": 5.575, "b": 6.567, "c": 5.311}, "minus_measured": {"volume": 0.75, "a": 0.121, "b": 0.126, "c": 0.117}, "volume_above_measured_percent": 6.6, "vCPU_hours": 0.063, "longest_run": "Our DFT code, BLYP single point (16 atoms, 200 k-points): 15 s on 4 vCPUs (AMD EPYC)"}, {"method": "PBE", "program": "VASP 6.6.1", "values": {"volume": 11.74, "a": 5.51, "b": 6.494, "c": 5.249}, "minus_measured": {"volume": 0.34, "a": 0.056, "b": 0.053, "c": 0.055}, "volume_above_measured_percent": 2.9}, {"method": "PBE", "program": "our DFT code", "values": {"volume": 11.73, "a": 5.51, "b": 6.492, "c": 5.247}, "minus_measured": {"volume": 0.33, "a": 0.056, "b": 0.051, "c": 0.053}, "volume_above_measured_percent": 2.9, "vCPU_hours": 0.061, "longest_run": "Our DFT code, PBE single point (16 atoms, 200 k-points): 15 s on 4 vCPUs (AMD EPYC)"}, {"method": "PBEsol", "program": "our DFT code", "values": {"volume": 11.31, "a": 5.446, "b": 6.409, "c": 5.187}, "minus_measured": {"volume": -0.09, "a": -0.008, "b": -0.032, "c": -0.007}, "volume_above_measured_percent": -0.8, "vCPU_hours": 0.063, "longest_run": "Our DFT code, PBEsol single point with band energies (16 atoms, 54 k-points, bands at 93 k-points): 16 s on 4 vCPUs (AMD EPYC)"}, {"method": "PBEsol", "program": "VASP 6.6.1", "values": {"volume": 11.31, "a": 5.444, "b": 6.408, "c": 5.186}, "minus_measured": {"volume": -0.09, "a": -0.01, "b": -0.033, "c": -0.008}, "volume_above_measured_percent": -0.8}, {"method": "revPBE", "program": "our DFT code", "values": {"volume": 11.95, "a": 5.542, "b": 6.535, "c": 5.277}, "minus_measured": {"volume": 0.55, "a": 0.088, "b": 0.094, "c": 0.083}, "volume_above_measured_percent": 4.8, "vCPU_hours": 0.063, "longest_run": "Our DFT code, revPBE single point (16 atoms, 200 k-points): 15 s on 4 vCPUs (AMD EPYC)"}, {"method": "RPBE", "program": "our DFT code", "values": {"volume": 12.03, "a": 5.554, "b": 6.552, "c": 5.289}, "minus_measured": {"volume": 0.63, "a": 0.1, "b": 0.111, "c": 0.095}, "volume_above_measured_percent": 5.5, "vCPU_hours": 0.063, "longest_run": "Our DFT code, RPBE single point (16 atoms, 200 k-points): 15 s on 4 vCPUs (AMD EPYC)"}], "GGAs with dispersion forces": [{"method": "BEEF-vdW", "program": "VASP 6.6.1", "values": {"volume": 11.86, "a": 5.528, "b": 6.519, "c": 5.267}, "minus_measured": {"volume": 0.46, "a": 0.074, "b": 0.078, "c": 0.073}, "volume_above_measured_percent": 4.0}, {"method": "optB86b-vdW", "program": "VASP 6.6.1", "values": {"volume": 11.52, "a": 5.474, "b": 6.45, "c": 5.22}, "minus_measured": {"volume": 0.12, "a": 0.02, "b": 0.009, "c": 0.026}, "volume_above_measured_percent": 1.0}, {"method": "optB88-vdW", "program": "VASP 6.6.1", "values": {"volume": 11.67, "a": 5.499, "b": 6.478, "c": 5.243}, "minus_measured": {"volume": 0.27, "a": 0.045, "b": 0.037, "c": 0.049}, "volume_above_measured_percent": 2.4}, {"method": "PBE+D3", "program": "our DFT code", "values": {"volume": 11.47, "a": 5.467, "b": 6.441, "c": 5.21}, "minus_measured": {"volume": 0.07, "a": 0.013, "b": 0.0, "c": 0.016}, "volume_above_measured_percent": 0.5, "vCPU_hours": 0.066, "longest_run": "Our DFT code, PBE+D3 single point (16 atoms, 200 k-points): 16 s on 4 vCPUs (AMD EPYC)"}, {"method": "rev-vdW-DF2", "program": "VASP 6.6.1", "values": {"volume": 11.54, "a": 5.478, "b": 6.453, "c": 5.223}, "minus_measured": {"volume": 0.14, "a": 0.024, "b": 0.012, "c": 0.029}, "volume_above_measured_percent": 1.2}, {"method": "revPBE+D3", "program": "our DFT code", "values": {"volume": 11.41, "a": 5.454, "b": 6.431, "c": 5.204}, "minus_measured": {"volume": 0.01, "a": 0.0, "b": -0.01, "c": 0.01}, "volume_above_measured_percent": 0.0, "vCPU_hours": 0.063, "longest_run": "Our DFT code, revPBE+D3 single point with band energies (16 atoms, 54 k-points, bands at 93 k-points): 18 s on 4 vCPUs (AMD EPYC)"}, {"method": "rVV10", "program": "VASP 6.6.1", "values": {"volume": 11.95, "a": 5.544, "b": 6.528, "c": 5.285}, "minus_measured": {"volume": 0.55, "a": 0.09, "b": 0.087, "c": 0.091}, "volume_above_measured_percent": 4.8}, {"method": "vdW-DF-cx", "program": "VASP 6.6.1", "values": {"volume": 11.38, "a": 5.453, "b": 6.424, "c": 5.2}, "minus_measured": {"volume": -0.02, "a": -0.001, "b": -0.017, "c": 0.006}, "volume_above_measured_percent": -0.2}, {"method": "vdW-DF2", "program": "VASP 6.6.1", "values": {"volume": 12.53, "a": 5.63, "b": 6.63, "c": 5.37}, "minus_measured": {"volume": 1.13, "a": 0.176, "b": 0.189, "c": 0.176}, "volume_above_measured_percent": 9.9}, {"method": "vdW-DF3-opt2", "program": "VASP 6.6.1", "values": {"volume": 11.49, "a": 5.471, "b": 6.444, "c": 5.217}, "minus_measured": {"volume": 0.09, "a": 0.017, "b": 0.003, "c": 0.023}, "volume_above_measured_percent": 0.8}], "meta-GGAs": [{"method": "LAK", "program": "VASP 6.6.1", "values": {"volume": 11.79, "a": 5.519, "b": 6.514, "c": 5.25}, "minus_measured": {"volume": 0.39, "a": 0.065, "b": 0.073, "c": 0.056}, "volume_above_measured_percent": 3.4}, {"method": "MS2", "program": "VASP 6.6.1", "values": {"volume": 11.32, "a": 5.443, "b": 6.419, "c": 5.186}, "minus_measured": {"volume": -0.08, "a": -0.011, "b": -0.022, "c": -0.008}, "volume_above_measured_percent": -0.7}, {"method": "OFR2", "program": "VASP 6.6.1", "values": {"volume": 11.33, "a": 5.445, "b": 6.414, "c": 5.191}, "minus_measured": {"volume": -0.07, "a": -0.009, "b": -0.027, "c": -0.003}, "volume_above_measured_percent": -0.6}, {"method": "revTPSS", "program": "VASP 6.6.1", "values": {"volume": 11.56, "a": 5.48, "b": 6.467, "c": 5.221}, "minus_measured": {"volume": 0.16, "a": 0.026, "b": 0.026, "c": 0.027}, "volume_above_measured_percent": 1.4}, {"method": "r²SCAN", "program": "our DFT code", "values": {"volume": 11.35, "a": 5.447, "b": 6.425, "c": 5.188}, "minus_measured": {"volume": -0.05, "a": -0.007, "b": -0.016, "c": -0.006}, "volume_above_measured_percent": -0.5, "vCPU_hours": 0.17, "longest_run": "Our DFT code, r²SCAN relaxation (16 atoms, 54 k-points, 4 steps): 25 s on 4 vCPUs (Intel Xeon Platinum 8488C)"}, {"method": "r²SCAN", "program": "VASP 6.6.1", "values": {"volume": 11.4, "a": 5.455, "b": 6.434, "c": 5.195}, "minus_measured": {"volume": 0.0, "a": 0.001, "b": -0.007, "c": 0.001}, "volume_above_measured_percent": -0.1}, {"method": "r²SCAN", "program": "ABINIT 10.8.3", "values": {"volume": 11.41, "a": 5.458, "b": 6.437, "c": 5.197}, "minus_measured": {"volume": 0.01, "a": 0.004, "b": -0.004, "c": 0.003}, "volume_above_measured_percent": 0.1}, {"method": "r²SCAN+D3", "program": "our DFT code", "values": {"volume": 11.23, "a": 5.429, "b": 6.403, "c": 5.171}, "minus_measured": {"volume": -0.17, "a": -0.025, "b": -0.038, "c": -0.023}, "volume_above_measured_percent": -1.5, "vCPU_hours": 0.14, "longest_run": "Our DFT code, r²SCAN+D3 single point with band energies (16 atoms, 54 k-points, bands at 93 k-points): 20 s on 16 vCPUs (Intel Xeon)"}, {"method": "r²SCAN+D4", "program": "our DFT code", "values": {"volume": 11.25, "a": 5.431, "b": 6.406, "c": 5.172}, "minus_measured": {"volume": -0.15, "a": -0.023, "b": -0.035, "c": -0.022}, "volume_above_measured_percent": -1.4, "vCPU_hours": 0.087, "longest_run": "Our DFT code, r²SCAN+D4 single point (16 atoms, 200 k-points): 17 s on 4 vCPUs (AMD EPYC)"}, {"method": "r²SCAN+rVV10", "program": "our DFT code", "values": {"volume": 11.27, "a": 5.433, "b": 6.41, "c": 5.176}, "minus_measured": {"volume": -0.13, "a": -0.021, "b": -0.031, "c": -0.018}, "volume_above_measured_percent": -1.2, "vCPU_hours": 0.17, "longest_run": "Our DFT code, r²SCAN+rVV10 single point with band energies (16 atoms, 54 k-points, bands at 93 k-points): 17 s on 16 vCPUs (AMD EPYC)"}, {"method": "r²SCAN-L", "program": "VASP 6.6.1", "values": {"volume": 11.47, "a": 5.464, "b": 6.448, "c": 5.21}, "minus_measured": {"volume": 0.07, "a": 0.01, "b": 0.007, "c": 0.016}, "volume_above_measured_percent": 0.6}, {"method": "SCAN", "program": "VASP 6.6.1", "values": {"volume": 11.33, "a": 5.446, "b": 6.419, "c": 5.187}, "minus_measured": {"volume": -0.07, "a": -0.008, "b": -0.022, "c": -0.007}, "volume_above_measured_percent": -0.6}], "hybrid functionals": [{"method": "B3LYP", "program": "our DFT code", "values": {"volume": 11.71, "a": 5.506, "b": 6.494, "c": 5.239}, "minus_measured": {"volume": 0.31, "a": 0.052, "b": 0.053, "c": 0.045}, "volume_above_measured_percent": 2.7, "vCPU_hours": 0.57, "longest_run": "Our DFT code, B3LYP relaxation (16 atoms, 36 k-points, 5 steps): 75 s on 16 vCPUs (Intel Xeon)"}, {"method": "HSE06", "program": "our DFT code", "values": {"volume": 11.36, "a": 5.451, "b": 6.436, "c": 5.183}, "minus_measured": {"volume": -0.04, "a": -0.003, "b": -0.005, "c": -0.011}, "volume_above_measured_percent": -0.3, "vCPU_hours": 0.41, "longest_run": "Our DFT code, HSE06 relaxation (16 atoms, 36 k-points, 4 steps): 40 s on 16 vCPUs (Intel Xeon)"}, {"method": "HSE06", "program": "VASP 6.6.1", "values": {"volume": 11.37, "a": 5.452, "b": 6.437, "c": 5.184}, "minus_measured": {"volume": -0.03, "a": -0.002, "b": -0.004, "c": -0.01}, "volume_above_measured_percent": -0.3}, {"method": "HSE06+D3", "program": "our DFT code", "values": {"volume": 11.11, "a": 5.409, "b": 6.385, "c": 5.144}, "minus_measured": {"volume": -0.29, "a": -0.045, "b": -0.056, "c": -0.05}, "volume_above_measured_percent": -2.6, "vCPU_hours": 0.49, "longest_run": "Our DFT code, HSE06+D3 relaxation (16 atoms, 36 k-points, 5 steps): 60 s on 16 vCPUs (Intel Xeon)"}, {"method": "HSEsol", "program": "our DFT code", "values": {"volume": 11.11, "a": 5.411, "b": 6.382, "c": 5.145}, "minus_measured": {"volume": -0.29, "a": -0.043, "b": -0.059, "c": -0.049}, "volume_above_measured_percent": -2.6, "vCPU_hours": 1.5, "longest_run": "Our DFT code, HSEsol relaxation (16 atoms, 36 k-points, 5 steps): 4.5 min on 16 vCPUs (AMD EPYC)"}, {"method": "PBE0", "program": "our DFT code", "values": {"volume": 11.36, "a": 5.45, "b": 6.434, "c": 5.182}, "minus_measured": {"volume": -0.04, "a": -0.004, "b": -0.007, "c": -0.012}, "volume_above_measured_percent": -0.4, "vCPU_hours": 0.4, "longest_run": "Our DFT code, PBE0 relaxation (16 atoms, 36 k-points, 4 steps): 33 s on 16 vCPUs (Intel Xeon)"}, {"method": "r²SCAN0", "program": "our DFT code", "values": {"volume": 11.17, "a": 5.419, "b": 6.401, "c": 5.152}, "minus_measured": {"volume": -0.23, "a": -0.035, "b": -0.04, "c": -0.042}, "volume_above_measured_percent": -2.1, "vCPU_hours": 0.44, "longest_run": "Our DFT code, r²SCAN0 single point (16 atoms, 54 k-points): 32 s on 16 vCPUs (Intel Xeon)"}, {"method": "r²SCANh", "program": "our DFT code", "values": {"volume": 11.27, "a": 5.435, "b": 6.415, "c": 5.173}, "minus_measured": {"volume": -0.13, "a": -0.019, "b": -0.026, "c": -0.021}, "volume_above_measured_percent": -1.2, "vCPU_hours": 0.42, "longest_run": "Our DFT code, r²SCANh relaxation (16 atoms, 36 k-points, 5 steps): 49 s on 16 vCPUs (AMD EPYC)"}]}}